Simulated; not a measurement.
{"formula": "CsI", "space_group": "Pm-3m", "property": "thermal conductivity of the lattice", "units": {"thermal conductivity of the lattice": "W/(m K)"}, "notes": ["Defects scatter too, so a real sample's value tends to lie below a perfect crystal's.", "The starting structure is a measured one from the Crystallography Open Database, with 2 atoms in the primitive cell.", "A method without structure_from relaxed the crystal itself. Its time sums all of its runs on this crystal, with any search of magnetic orders. A method with structure_from starts from that ground state, whose runs its time leaves out, and so does one with relaxed_again_from, which then relaxes the crystal by its own method. Runs on elements and free atoms, which many crystals share, are mostly left out too. Machines differ, so like runs' times can differ severalfold. K-points are counted before symmetry."], "measured": [{"quantity": "thermal conductivity of the lattice", "value": 1.1, "conditions": "at room temperature", "source": "quoted by Knoop, thesis, 2022"}], "calculated": {"other methods": [{"method": "Slack's formula on r²SCAN's elastic constants, at 300 K", "program": "dft", "structure_from": "r²SCAN", "calculation": "Christoffel's equation for sound", "notes": ["This is Slack's formula, with a Grüneisen parameter that is only guessed from Poisson's ratio. No scattering of phonons was calculated, and it is often over twofold off."], "values": {"thermal conductivity of the lattice": 2.35}, "minus_measured": {"thermal conductivity of the lattice": 1.25}, "vCPU_hours": 0.013, "longest_run": "r²SCAN relaxation in a fixed cell for the elastic constants (2 atoms, 256 k-points, 1 step): 6 s on 4 vCPUs (Intel Xeon)"}]}}